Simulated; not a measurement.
{"formula": "FeCO3", "space_group": "R-3c", "property": "magnetic order and moments", "units": {}, "notes": ["A real order can be non-collinear, or repeat over a longer distance than any of the few arrangements that are calculated.", "A calculated order is given here only by its sort, so an antiferromagnetic one may have another pattern than the measured one.", "The measured volume is a single paper's, mostly at room temperature, and other papers' can differ from it by 1 or 2%.", "The starting structure is a measured one from the Crystallography Open Database, with 10 atoms in the primitive cell.", "The ground states with a U are in PBE+U (U = 3.5 eV on Fe) and r²SCAN+U (U = 2.5 eV on Fe).", "Each ground state has the lowest of a few collinear magnetic orders, which needn't be the real crystal's.", "A method without structure_from relaxed the crystal itself. Its time sums all of its runs on this crystal, with any search of magnetic orders. A method with structure_from starts from that ground state, whose runs its time leaves out, and so does one with relaxed_again_from, which then relaxes the crystal by its own method. Runs on elements and free atoms, which many crystals share, are mostly left out too. Machines differ, so like runs' times can differ severalfold. K-points are counted before symmetry."], "caution": "Some of these results are doubtful; see the notes after them.", "measured": [{"quantity": "magnetic order", "value": "antiferromagnetic", "conditions": "at 4.2 K, by polarised neutron scattering, on a single crystal", "source": "Brown and Forsyth, Journal of Physics C: Solid State Physics, 1977"}], "calculated": {"the local density approximation": [{"method": "LDA, among collinear orders", "program": "our DFT code", "qualified_as": {"magnetic order": "undecided"}, "notes": ["The ground state's runs didn't search the filling of the open d or f shell, so a state of lower energy, perhaps with a gap, may have been missed."], "values": {"magnetic order": "antiferromagnetic"}, "volume_above_measured_percent": -8.9, "vCPU_hours": 1.1, "longest_run": "Our DFT code, LDA relaxation (20 atoms, 224 k-points, spin-polarised, 7 steps): 55 s on 16 vCPUs (AMD EPYC)"}], "GGAs": [{"method": "AM05, among collinear orders", "program": "VASP 6.6.1", "qualified_as": {"magnetic order": "undecided"}, "notes": ["The ground state's runs didn't search the filling of the open d or f shell, so a state of lower energy, perhaps with a gap, may have been missed."], "values": {"magnetic order": "ferromagnetic"}, "volume_above_measured_percent": -2.9}, {"method": "BLYP, among collinear orders", "program": "our DFT code", "values": {"magnetic order": "antiferromagnetic"}, "volume_above_measured_percent": 5.7, "vCPU_hours": 4.1, "longest_run": "Our DFT code, BLYP single point (20 atoms, 216 k-points, spin-polarised): 3.2 min on 16 vCPUs (Intel Xeon)"}, {"method": "PBE, among collinear orders", "program": "VASP 6.6.1", "qualified_as": {"magnetic order": "undecided"}, "values": {"magnetic order": "antiferromagnetic"}, "volume_above_measured_percent": 1.8}, {"method": "PBE, among collinear orders", "program": "our DFT code", "values": {"magnetic order": "antiferromagnetic"}, "volume_above_measured_percent": 1.9, "vCPU_hours": 13, "longest_run": "Our DFT code, PBE relaxation (10 atoms, 972 k-points, spin-polarised, 12 steps): 17 min on 16 vCPUs (AMD EPYC)"}, {"method": "PBEsol, among collinear orders", "program": "our DFT code", "values": {"magnetic order": "antiferromagnetic"}, "volume_above_measured_percent": -3.7, "vCPU_hours": 2.3, "longest_run": "Our DFT code, PBEsol single point (20 atoms, 100 k-points, spin-polarised, light settings): 2.2 min on 4 vCPUs (AMD EPYC)"}, {"method": "PBEsol, among collinear orders", "program": "VASP 6.6.1", "values": {"magnetic order": "antiferromagnetic"}, "volume_above_measured_percent": -3.6}, {"method": "revPBE, among collinear orders", "program": "our DFT code", "values": {"magnetic order": "antiferromagnetic"}, "volume_above_measured_percent": 6.2, "vCPU_hours": 4.0, "longest_run": "Our DFT code, revPBE relaxation (10 atoms, 180 k-points, spin-polarised, 18 steps): 3.9 min on 16 vCPUs (AMD EPYC)"}, {"method": "RPBE, among collinear orders", "program": "our DFT code", "values": {"magnetic order": "antiferromagnetic"}, "volume_above_measured_percent": 7.7, "vCPU_hours": 3.3, "longest_run": "Our DFT code, RPBE relaxation (10 atoms, 180 k-points, spin-polarised, 18 steps): 6.2 min on 16 vCPUs (AMD EPYC)"}], "GGAs with dispersion forces": [{"method": "BEEF-vdW, among collinear orders", "program": "VASP 6.6.1", "values": {"magnetic order": "antiferromagnetic"}, "volume_above_measured_percent": 4.7}, {"method": "optB86b-vdW, among collinear orders", "program": "VASP 6.6.1", "qualified_as": {"magnetic order": "its energy against the other sort of order wasn't established"}, "values": {"magnetic order": "antiferromagnetic"}, "volume_above_measured_percent": -1.7}, {"method": "optB88-vdW, among collinear orders", "program": "VASP 6.6.1", "qualified_as": {"magnetic order": "undecided"}, "values": {"magnetic order": "antiferromagnetic"}, "volume_above_measured_percent": -0.5}, {"method": "PBE+D3, among collinear orders", "program": "our DFT code", "caution": "Some of these results are doubtful; see the notes after them.", "values": {"magnetic order": "antiferromagnetic"}, "volume_above_measured_percent": -0.7, "vCPU_hours": 9.6, "longest_run": "Our DFT code, PBE+D3 relaxation (10 atoms, 972 k-points, spin-polarised, 8 steps): 12 min on 16 vCPUs (AMD EPYC)"}, {"method": "rev-vdW-DF2, among collinear orders", "program": "VASP 6.6.1", "values": {"magnetic order": "antiferromagnetic"}, "volume_above_measured_percent": -1.6}, {"method": "revPBE+D3, among collinear orders", "program": "our DFT code", "caution": "Some of these results are doubtful; see the notes after them.", "values": {"magnetic order": "antiferromagnetic"}, "volume_above_measured_percent": 0.1, "vCPU_hours": 5.9, "longest_run": "Our DFT code, revPBE+D3 relaxation (10 atoms, 972 k-points, spin-polarised, 14 steps): 10 min on 16 vCPUs (AMD EPYC)"}, {"method": "rVV10, among collinear orders", "program": "VASP 6.6.1", "qualified_as": {"magnetic order": "undecided"}, "values": {"magnetic order": "antiferromagnetic"}, "volume_above_measured_percent": 1.1}, {"method": "vdW-DF-cx, among collinear orders", "program": "VASP 6.6.1", "values": {"magnetic order": "antiferromagnetic"}, "volume_above_measured_percent": -2.7}, {"method": "vdW-DF2, among collinear orders", "program": "VASP 6.6.1", "qualified_as": {"magnetic order": "undecided"}, "values": {"magnetic order": "antiferromagnetic"}, "volume_above_measured_percent": 6.4}, {"method": "vdW-DF3-opt2, among collinear orders", "program": "VASP 6.6.1", "values": {"magnetic order": "antiferromagnetic"}, "volume_above_measured_percent": -2.3}], "meta-GGAs": [{"method": "LAK, among collinear orders", "program": "VASP 6.6.1", "values": {"magnetic order": "antiferromagnetic"}, "volume_above_measured_percent": 1.6}, {"method": "MS2, among collinear orders", "program": "VASP 6.6.1", "values": {"magnetic order": "none"}, "volume_above_measured_percent": -14.8}, {"method": "revTPSS, among collinear orders", "program": "VASP 6.6.1", "values": {"magnetic order": "antiferromagnetic"}, "volume_above_measured_percent": -1.1}, {"method": "r²SCAN+D3, among collinear orders", "program": "our DFT code", "caution": "Some of these results are doubtful; see the notes after them.", "values": {"magnetic order": "antiferromagnetic"}, "volume_above_measured_percent": -2.1, "vCPU_hours": 13, "longest_run": "Our DFT code, r²SCAN+D3 single point (20 atoms, 224 k-points, spin-polarised): 13 min on 16 vCPUs (Intel Xeon)"}, {"method": "r²SCAN+D4, among collinear orders", "program": "our DFT code", "values": {"magnetic order": "antiferromagnetic"}, "volume_above_measured_percent": -2.0, "vCPU_hours": 3.3, "longest_run": "Our DFT code, r²SCAN+D4 relaxation (20 atoms, 200 k-points, spin-polarised, 6 steps): 2.5 min on 16 vCPUs (AMD EPYC)"}, {"method": "r²SCAN+rVV10, among collinear orders", "program": "our DFT code", "qualified_as": {"magnetic order": "its energy against the other sort of order wasn't established"}, "values": {"magnetic order": "antiferromagnetic"}, "volume_above_measured_percent": -2.4, "vCPU_hours": 6.2, "longest_run": "Our DFT code, r²SCAN+rVV10 relaxation (20 atoms, 210 k-points, spin-polarised, 7 steps): 3.1 min on 16 vCPUs (Intel Xeon)"}, {"method": "r²SCAN, among collinear orders", "program": "our DFT code", "values": {"magnetic order": "antiferromagnetic"}, "volume_above_measured_percent": -1.1, "vCPU_hours": 5.3, "longest_run": "Our DFT code, r²SCAN relaxation (20 atoms, 256 k-points, spin-polarised, 8 steps): 3.9 min on 16 vCPUs (AMD EPYC)"}, {"method": "r²SCAN, among collinear orders", "program": "VASP 6.6.1", "qualified_as": {"magnetic order": "its energy against the other sort of order wasn't established"}, "values": {"magnetic order": "antiferromagnetic"}, "volume_above_measured_percent": -1.0}], "functionals with a Hubbard U": [{"method": "PBE+U, among collinear orders", "program": "our DFT code", "values": {"magnetic order": "antiferromagnetic"}, "volume_above_measured_percent": 4.6, "vCPU_hours": 2.4, "longest_run": "Our DFT code, PBE+U relaxation (10 atoms, 96 k-points, spin-polarised, 17 steps): 2.4 min on 4 vCPUs (Intel Xeon)", "notes_on_the_results": {"notes": ["Its relaxed structure has space group C2/c."]}}, {"method": "r²SCAN+U, among collinear orders", "program": "our DFT code", "caution": "Some of these results are doubtful; see the notes after them.", "values": {"magnetic order": "antiferromagnetic"}, "volume_above_measured_percent": 0.4, "vCPU_hours": 10, "longest_run": "Our DFT code, r²SCAN+U relaxation (20 atoms, 54 k-points, spin-polarised, 19 steps): 14 min on 16 vCPUs (AMD EPYC)", "notes_on_the_results": {"notes": ["Its relaxed structure has space group C2/c.", "The order that is lowest in the list has no final run to set against this one, so the pattern of the opposed spins is in doubt."]}}], "hybrid functionals": [{"method": "B3LYP, among a few collinear orders from r²SCAN's search", "program": "our DFT code", "values": {"magnetic order": "antiferromagnetic"}, "volume_above_measured_percent": 3.2, "vCPU_hours": 24, "longest_run": "Our DFT code, B3LYP relaxation (20 atoms, 32 k-points, spin-polarised, 7 steps): 30 min on 16 vCPUs (AMD EPYC)"}, {"method": "HSE06+D3, among a few collinear orders from r²SCAN's search", "program": "our DFT code", "caution": "Some of these results are doubtful; see the notes after them.", "values": {"magnetic order": "antiferromagnetic"}, "volume_above_measured_percent": -1.5, "vCPU_hours": 22, "longest_run": "Our DFT code, HSE06+D3 relaxation (20 atoms, 32 k-points, spin-polarised, 6 steps): 22 min on 16 vCPUs (AMD EPYC)"}, {"method": "HSE06, among a few collinear orders from r²SCAN's search", "program": "our DFT code", "values": {"magnetic order": "antiferromagnetic"}, "volume_above_measured_percent": 0.7, "vCPU_hours": 30, "longest_run": "Our DFT code, HSE06 relaxation (20 atoms, 32 k-points, spin-polarised, 5 steps): 35 min on 16 vCPUs (AMD EPYC)"}, {"method": "HSEsol, among a few collinear orders from r²SCAN's search", "program": "our DFT code", "values": {"magnetic order": "antiferromagnetic"}, "volume_above_measured_percent": -2.9, "vCPU_hours": 28, "longest_run": "Our DFT code, HSEsol relaxation (20 atoms, 32 k-points, spin-polarised, 6 steps): 40 min on 16 vCPUs (AMD EPYC)"}, {"method": "PBE0, among a few collinear orders from r²SCAN's search", "program": "our DFT code", "values": {"magnetic order": "antiferromagnetic"}, "volume_above_measured_percent": 0.6, "vCPU_hours": 34, "longest_run": "Our DFT code, PBE0 relaxation (20 atoms, 32 k-points, spin-polarised, 6 steps): 53 min on 16 vCPUs (AMD EPYC)"}, {"method": "r²SCAN0, among a few collinear orders from r²SCAN's search", "program": "our DFT code", "values": {"magnetic order": "antiferromagnetic"}, "volume_above_measured_percent": -1.4, "vCPU_hours": 25, "longest_run": "Our DFT code, r²SCAN0 relaxation (20 atoms, 32 k-points, spin-polarised, 9 steps): 34 min on 16 vCPUs (AMD EPYC)"}, {"method": "r²SCANh, among a few collinear orders from r²SCAN's search", "program": "our DFT code", "values": {"magnetic order": "antiferromagnetic"}, "volume_above_measured_percent": -1.2, "vCPU_hours": 18, "longest_run": "Our DFT code, r²SCANh relaxation (20 atoms, 32 k-points, spin-polarised, 6 steps): 15 min on 16 vCPUs (AMD EPYC)"}]}, "without_a_value": [{"methods": ["r²SCAN in ABINIT"], "why": "It gave no result. The electrons did not reach self-consistency."}, {"methods": ["SCAN in VASP"], "why": "Our set-up doesn't run it."}, {"methods": ["r²SCAN-L in VASP"], "why": "Our set-up doesn't run it."}, {"methods": ["OFR2 in VASP"], "why": "Our set-up doesn't run it."}], "notes_on_the_results": {"notes_on_several_methods": [{"methods": ["PBE+D3, among collinear orders", "revPBE+D3, among collinear orders", "r²SCAN+D3, among collinear orders", "HSE06+D3, among a few collinear orders from r²SCAN's search"], "note": "D3's coefficients change steeply with this crystal's size, which may have given it a false cell, energy, modulus or magnetic order."}]}}